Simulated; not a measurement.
{"formula": "CuSO4", "space_group": "Pnma", "property": "formation and cohesive energy", "units": {"formation energy": "eV per atom", "cohesive energy": "eV per atom"}, "notes": ["A measured enthalpy of formation is usually for about 298 K, and from the elements in their standard states. It includes zero-point motion and the heat that the compound and its elements take up from 0 K, which a calculated formation energy leaves out.", "The measured volume is a single paper's, mostly at room temperature, and other papers' can differ from it by 1 or 2%.", "The starting structure is a measured one from the Crystallography Open Database, with 24 atoms in the primitive cell.", "The ground states with a U are in r²SCAN+U (U = 3 eV on Cu).", "Each ground state has the lowest of a few collinear magnetic orders, which needn't be the real crystal's.", "A method without structure_from relaxed the crystal itself. Its time sums all of its runs on this crystal, with any search of magnetic orders. A method with structure_from starts from that ground state, whose runs its time leaves out, and so does one with relaxed_again_from, which then relaxes the crystal by its own method. Runs on elements and free atoms, which many crystals share, are mostly left out too. Machines differ, so like runs' times can differ severalfold. K-points are counted before symmetry."], "measured": [{"quantity": "enthalpy of formation", "value": -1.332, "conditions": "at 298 K, taken here to be of the form with space group Pnma", "source": "quoted by DeKock, Bureau of Mines Information Circular 8910, 1982"}, {"quantity": "cohesive energy", "value": 4.12, "conditions": "as an enthalpy, which we made from the first enthalpy of formation above and the elements' measured enthalpies of atomisation at 298 K", "source": "for the elements, Cox et al., CODATA Key Values for Thermodynamics, 1989", "remark": "Vibrations, and the free atoms' spin–orbit coupling, usually put such a value below the cohesive energy that is calculated without them, most of all with light or with heavy elements."}], "calculated": {"learned potentials": [{"method": "MACE-MPA-0 (a learned potential that was trained on PBE), at its own relaxed structure and not DFT's", "program": "UPET 0.3.1; MACE 0.3.16; ASE 3.30", "values": {"formation energy": -0.983}, "minus_measured": {"formation energy": 0.349}, "vCPU_hours": 0.69, "longest_run": "The learned potentials MACE-MPA-0, PET-MAD, PET-OMat and PET-OMATPES, relaxation in each (32 atoms): 1.9 min on 4 vCPUs (AMD EPYC)", "time_is_shared_with": ["PET-OMATPES", "PET-OMat"]}, {"method": "PET-OMat (a learned potential that was trained on PBE), at its own relaxed structure and not DFT's", "program": "UPET 0.3.1; MACE 0.3.16; ASE 3.30", "values": {"formation energy": -1.046}, "minus_measured": {"formation energy": 0.286}, "vCPU_hours": 0.69, "longest_run": "The learned potentials MACE-MPA-0, PET-MAD, PET-OMat and PET-OMATPES, relaxation in each (32 atoms): 1.9 min on 4 vCPUs (AMD EPYC)", "time_is_shared_with": ["PET-OMATPES", "MACE-MPA-0"]}, {"method": "PET-OMATPES (a learned potential that was trained on r²SCAN), at its own relaxed structure and not DFT's", "program": "UPET 0.3.1; MACE 0.3.16; ASE 3.30", "values": {"formation energy": -1.214}, "minus_measured": {"formation energy": 0.118}, "vCPU_hours": 0.69, "longest_run": "The learned potentials MACE-MPA-0, PET-MAD, PET-OMat and PET-OMATPES, relaxation in each (32 atoms): 1.9 min on 4 vCPUs (AMD EPYC)", "time_is_shared_with": ["PET-OMat", "MACE-MPA-0"]}], "the local density approximation": [{"method": "LDA", "program": "our DFT code", "notes": ["Its PAW files were made for PBE, and in tests two programs' LDA formation energies typically differed by 0.01 eV per atom, and by 0.02 in oxides."], "values": {"formation energy": -1.353}, "minus_measured": {"formation energy": -0.021}, "volume_above_measured_percent": -5.0, "magnetic_order": "antiferromagnetic", "vCPU_hours": 2.9, "longest_run": "Our DFT code, LDA single point (24 atoms, 80 k-points, spin-polarised, light settings): 2.0 min on 4 vCPUs (AMD EPYC)"}], "GGAs": [{"method": "BLYP", "program": "our DFT code", "values": {"formation energy": -0.976}, "minus_measured": {"formation energy": 0.356}, "volume_above_measured_percent": 12.8, "magnetic_order": "antiferromagnetic", "vCPU_hours": 5.8, "longest_run": "Our DFT code, BLYP relaxation (24 atoms, 144 k-points, spin-polarised, 11 steps): 3.4 min on 16 vCPUs (Intel Xeon)"}, {"method": "PBE", "program": "VASP 6.6.1", "values": {"formation energy": -1.026}, "minus_measured": {"formation energy": 0.306}, "volume_above_measured_percent": 7.0, "magnetic_order": "antiferromagnetic"}, {"method": "PBE", "program": "our DFT code", "values": {"formation energy": -1.023}, "minus_measured": {"formation energy": 0.309}, "volume_above_measured_percent": 7.3, "magnetic_order": "antiferromagnetic", "vCPU_hours": 3.1, "longest_run": "Our DFT code, PBE relaxation (24 atoms, 144 k-points, spin-polarised, 9 steps): 2.7 min on 16 vCPUs (Intel Xeon)"}, {"method": "PBEsol", "program": "our DFT code", "values": {"formation energy": -1.123}, "minus_measured": {"formation energy": 0.209}, "volume_above_measured_percent": 0.4, "magnetic_order": "antiferromagnetic", "vCPU_hours": 2.8, "longest_run": "Our DFT code, PBEsol relaxation (24 atoms, 144 k-points, spin-polarised, 8 steps): 89 s on 16 vCPUs (AMD EPYC)"}, {"method": "PBEsol", "program": "VASP 6.6.1", "values": {"formation energy": -1.121}, "minus_measured": {"formation energy": 0.211}, "volume_above_measured_percent": 0.4, "magnetic_order": "antiferromagnetic"}, {"method": "revPBE", "program": "our DFT code", "caution": "Some of these results are doubtful; see the notes after them.", "values": {"formation energy": -0.884}, "minus_measured": {"formation energy": 0.448}, "volume_above_measured_percent": 17.2, "magnetic_order": "antiferromagnetic", "vCPU_hours": 7.5, "longest_run": "Our DFT code, revPBE relaxation (24 atoms, 120 k-points, spin-polarised, 16 steps): 5.0 min on 16 vCPUs (Intel Xeon)", "notes_on_the_results": {"notes": ["Its relaxation moved far from the starting structure, so its bonding may differ from the real crystal's."]}}, {"method": "RPBE", "program": "our DFT code", "caution": "Some of these results are doubtful; see the notes after them.", "values": {"formation energy": -0.883}, "minus_measured": {"formation energy": 0.449}, "volume_above_measured_percent": 18.9, "magnetic_order": "antiferromagnetic", "vCPU_hours": 6.8, "longest_run": "Our DFT code, RPBE relaxation (24 atoms, 144 k-points, spin-polarised, 28 steps): 7.8 min on 16 vCPUs (Intel Xeon)", "notes_on_the_results": {"notes": ["Its relaxation moved far from the starting structure, so its bonding may differ from the real crystal's."]}}], "GGAs with dispersion forces": [{"method": "BEEF-vdW", "program": "VASP 6.6.1", "values": {"formation energy": -1.006}, "minus_measured": {"formation energy": 0.326}, "volume_above_measured_percent": 7.8, "magnetic_order": "antiferromagnetic"}, {"method": "optB86b-vdW", "program": "VASP 6.6.1", "values": {"formation energy": -1.123}, "minus_measured": {"formation energy": 0.209}, "volume_above_measured_percent": 0.8, "magnetic_order": "antiferromagnetic"}, {"method": "optB88-vdW", "program": "VASP 6.6.1", "values": {"formation energy": -1.14}, "minus_measured": {"formation energy": 0.192}, "volume_above_measured_percent": 1.7, "magnetic_order": "antiferromagnetic"}, {"method": "PBE+D3", "program": "our DFT code", "values": {"formation energy": -1.047}, "minus_measured": {"formation energy": 0.285}, "volume_above_measured_percent": 2.5, "magnetic_order": "antiferromagnetic", "vCPU_hours": 2.9, "longest_run": "Our DFT code, PBE+D3 relaxation (24 atoms, 144 k-points, spin-polarised, 8 steps): 1.7 min on 16 vCPUs (Intel Xeon)"}, {"method": "rev-vdW-DF2", "program": "VASP 6.6.1", "values": {"formation energy": -1.109}, "minus_measured": {"formation energy": 0.223}, "volume_above_measured_percent": 1.3, "magnetic_order": "antiferromagnetic"}, {"method": "revPBE+D3", "program": "our DFT code", "values": {"formation energy": -0.93}, "minus_measured": {"formation energy": 0.402}, "volume_above_measured_percent": 2.6, "magnetic_order": "antiferromagnetic", "vCPU_hours": 3.3, "longest_run": "Our DFT code, revPBE+D3 relaxation (24 atoms, 144 k-points, spin-polarised, 9 steps): 2.7 min on 16 vCPUs (Intel Xeon)"}, {"method": "rVV10", "program": "VASP 6.6.1", "values": {"formation energy": -1.114}, "minus_measured": {"formation energy": 0.218}, "volume_above_measured_percent": 2.9, "magnetic_order": "antiferromagnetic"}, {"method": "vdW-DF-cx", "program": "VASP 6.6.1", "values": {"formation energy": -1.091}, "minus_measured": {"formation energy": 0.241}, "volume_above_measured_percent": 0.2, "magnetic_order": "antiferromagnetic"}, {"method": "vdW-DF2", "program": "VASP 6.6.1", "values": {"formation energy": -1.069}, "minus_measured": {"formation energy": 0.263}, "volume_above_measured_percent": 8.8, "magnetic_order": "antiferromagnetic"}, {"method": "vdW-DF3-opt2", "program": "VASP 6.6.1", "values": {"formation energy": -1.142}, "minus_measured": {"formation energy": 0.19}, "volume_above_measured_percent": 0.5, "magnetic_order": "antiferromagnetic"}, {"method": "BEEF-vdW, with its ensemble's spread", "program": "VASP 6.6.1", "relaxed_again_from": "r²SCAN+U", "magnetic_order_of_its_ground_state": "antiferromagnetic", "uncertainty_of_the_calculation": {"formation energy": 0.13}, "values": {"formation energy": -1.006}, "minus_measured": {"formation energy": 0.326}}], "meta-GGAs": [{"method": "LAK", "program": "VASP 6.6.1", "values": {"formation energy": -1.316}, "minus_measured": {"formation energy": 0.016}, "volume_above_measured_percent": 1.0, "magnetic_order": "antiferromagnetic"}, {"method": "MS2", "program": "VASP 6.6.1", "values": {"formation energy": -1.114}, "minus_measured": {"formation energy": 0.218}, "volume_above_measured_percent": 0.4, "magnetic_order": "antiferromagnetic"}, {"method": "revTPSS", "program": "VASP 6.6.1", "notes": ["In our tests this functional took one or more elements, which it isn't run on, to energies that seem too low by over 0.1 eV per atom. A compound could do the same."], "values": {"formation energy": -0.989}, "minus_measured": {"formation energy": 0.343}, "volume_above_measured_percent": 2.6, "magnetic_order": "antiferromagnetic"}, {"method": "r²SCAN", "program": "our DFT code", "values": {"formation energy": -1.219, "cohesive energy": 4.25}, "minus_measured": {"formation energy": 0.113, "cohesive energy": 0.13}, "volume_above_measured_percent": -0.1, "magnetic_order": "antiferromagnetic", "vCPU_hours": 3.6, "longest_run": "Our DFT code, r²SCAN relaxation (24 atoms, 72 k-points, spin-polarised, 9 steps): 2.6 min on 16 vCPUs (Intel Xeon)"}, {"method": "r²SCAN", "program": "VASP 6.6.1", "values": {"formation energy": -1.217, "cohesive energy": 4.22}, "minus_measured": {"formation energy": 0.115, "cohesive energy": 0.1}, "volume_above_measured_percent": -0.1, "magnetic_order": "antiferromagnetic"}, {"method": "r²SCAN", "program": "ABINIT 10.8.3", "notes": ["With this program's PAW files, the formation energies of some oxides, nitrides and fluorides lay 0.04 to 0.07 eV per atom from another program's in tests."], "values": {"formation energy": -1.194}, "minus_measured": {"formation energy": 0.138}, "volume_above_measured_percent": 0.0, "magnetic_order": "antiferromagnetic"}, {"method": "r²SCAN+D3", "program": "our DFT code", "values": {"formation energy": -1.233}, "minus_measured": {"formation energy": 0.099}, "volume_above_measured_percent": -1.5, "magnetic_order": "antiferromagnetic", "vCPU_hours": 3.1, "longest_run": "Our DFT code, r²SCAN+D3 relaxation (24 atoms, 72 k-points, spin-polarised, 9 steps): 2.3 min on 16 vCPUs (Intel Xeon)"}, {"method": "r²SCAN+D4", "program": "our DFT code", "values": {"formation energy": -1.251}, "minus_measured": {"formation energy": 0.081}, "volume_above_measured_percent": -1.5, "magnetic_order": "antiferromagnetic", "vCPU_hours": 3.6, "longest_run": "Our DFT code, r²SCAN+D4 relaxation (24 atoms, 72 k-points, spin-polarised, 9 steps): 2.1 min on 16 vCPUs (Intel Xeon)"}, {"method": "r²SCAN+rVV10", "program": "our DFT code", "values": {"formation energy": -1.265, "cohesive energy": 4.37}, "minus_measured": {"formation energy": 0.067, "cohesive energy": 0.25}, "volume_above_measured_percent": -2.1, "magnetic_order": "antiferromagnetic", "vCPU_hours": 3.7, "longest_run": "Our DFT code, r²SCAN+rVV10 relaxation (24 atoms, 36 k-points, spin-polarised, 7 steps): 2.3 min on 16 vCPUs (Intel Xeon)"}, {"method": "SCAN", "program": "VASP 6.6.1", "values": {"formation energy": -1.269}, "minus_measured": {"formation energy": 0.063}, "volume_above_measured_percent": -1.6, "magnetic_order": "antiferromagnetic"}], "functionals with a Hubbard U": [{"method": "r²SCAN+U", "program": "our DFT code", "is_fitted_to_such_measurements": true, "notes": ["The reference energies of O₂, F₂, Cl₂ and each metal with a U, and most values of U, were fitted to measured formation enthalpies, which may have included this crystal's."], "values": {"formation energy": -1.33}, "minus_measured": {"formation energy": 0.002}, "volume_above_measured_percent": -0.4, "magnetic_order": "antiferromagnetic", "vCPU_hours": 3.0, "longest_run": "Our DFT code, r²SCAN+U search for the lowest filling of the orbitals (24 atoms, 12 k-points, spin-polarised, light settings): 2.5 min on 4 vCPUs (Intel Xeon)"}], "hybrid functionals": [{"method": "B3LYP", "program": "our DFT code", "values": {"formation energy": -1.162}, "minus_measured": {"formation energy": 0.17}, "volume_above_measured_percent": 5.6, "magnetic_order": "antiferromagnetic", "vCPU_hours": 17, "longest_run": "Our DFT code, B3LYP relaxation (24 atoms, 24 k-points, spin-polarised, 9 steps): 23 min on 16 vCPUs (Intel Xeon)"}, {"method": "HSE06", "program": "our DFT code", "values": {"formation energy": -1.209}, "minus_measured": {"formation energy": 0.123}, "volume_above_measured_percent": 2.3, "magnetic_order": "antiferromagnetic", "vCPU_hours": 17, "longest_run": "Our DFT code, HSE06 relaxation (24 atoms, 24 k-points, spin-polarised, 8 steps): 19 min on 16 vCPUs (Intel Xeon)"}, {"method": "HSE06+D3", "program": "our DFT code", "values": {"formation energy": -1.215}, "minus_measured": {"formation energy": 0.117}, "volume_above_measured_percent": -1.1, "magnetic_order": "antiferromagnetic", "vCPU_hours": 15, "longest_run": "Our DFT code, HSE06+D3 relaxation (24 atoms, 24 k-points, spin-polarised, 7 steps): 15 min on 16 vCPUs (Intel Xeon)"}, {"method": "HSEsol", "program": "our DFT code", "values": {"formation energy": -1.287}, "minus_measured": {"formation energy": 0.045}, "volume_above_measured_percent": -1.9, "magnetic_order": "antiferromagnetic", "vCPU_hours": 15, "longest_run": "Our DFT code, HSEsol relaxation (24 atoms, 24 k-points, spin-polarised, 8 steps): 13 min on 16 vCPUs (AMD EPYC)"}, {"method": "PBE0", "program": "our DFT code", "values": {"formation energy": -1.214}, "minus_measured": {"formation energy": 0.118}, "volume_above_measured_percent": 2.0, "magnetic_order": "antiferromagnetic", "vCPU_hours": 28, "longest_run": "Our DFT code, PBE0 relaxation (24 atoms, 24 k-points, spin-polarised, 8 steps): 43 min on 16 vCPUs (AMD EPYC)"}, {"method": "r²SCAN0", "program": "our DFT code", "values": {"formation energy": -1.373}, "minus_measured": {"formation energy": -0.041}, "volume_above_measured_percent": -1.6, "magnetic_order": "antiferromagnetic", "vCPU_hours": 23, "longest_run": "Our DFT code, r²SCAN0 relaxation (24 atoms, 24 k-points, spin-polarised, 8 steps): 39 min on 16 vCPUs (Intel Xeon)"}, {"method": "r²SCANh", "program": "our DFT code", "values": {"formation energy": -1.277}, "minus_measured": {"formation energy": 0.055}, "volume_above_measured_percent": -0.8, "magnetic_order": "antiferromagnetic", "vCPU_hours": 12, "longest_run": "Our DFT code, r²SCANh relaxation (24 atoms, 24 k-points, spin-polarised, 7 steps): 9.3 min on 16 vCPUs (AMD EPYC)"}]}, "without_a_value": [{"methods": ["AM05 in VASP"], "why": "It ran, and gave no value of this that we count. Its report says: Elemental S couldn't be calculated in AM05, so there is no formation energy."}, {"methods": ["r²SCAN-L in VASP"], "why": "Our set-up doesn't run it."}, {"methods": ["OFR2 in VASP"], "why": "Our set-up doesn't run it."}, {"methods": ["AFQMC on cohesion"], "why": "Our set-up doesn't run it: As it's set up here, AFQMC walks closed shells at one k-point, so it takes only an insulator without moments, and this crystal isn't one."}, {"methods": ["diffusion Monte Carlo on cohesion"], "why": "Our set-up doesn't run it: As it's set up here, diffusion Monte Carlo takes only an insulator without moments, and this crystal isn't one."}, {"methods": ["the RPA on formation and cohesion"], "why": "Our set-up doesn't run it: For the magnetic cell of this crystal, with 24 atoms in 273 Å³, one of the RPA's runs could outlast the 20 hours on 32 vCPUs that a run is given here. The time also goes by a cell's electrons and its symmetry, and is longer for a metal, a magnet or a narrow gap, which take a finer k-mesh here."}]}